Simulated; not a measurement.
{"formula": "Fe3Si", "space_group": "Fm-3m", "property": "formation and cohesive energy", "units": {"formation energy": "eV per atom", "cohesive energy": "eV per atom"}, "notes": ["A measured enthalpy of formation is usually for about 298 K, and from the elements in their standard states. It includes zero-point motion and the heat that the compound and its elements take up from 0 K, which a calculated formation energy leaves out.", "The measured volume is a single paper's, mostly at room temperature, and other papers' can differ from it by 1 or 2%.", "The starting structure is a measured one from the Crystallography Open Database, with 4 atoms in the primitive cell.", "Each ground state has the lowest of a few collinear magnetic orders, which needn't be the real crystal's.", "A method without structure_from relaxed the crystal itself. Its time sums all of its runs on this crystal, with any search of magnetic orders. A method with structure_from starts from that ground state, whose runs its time leaves out, and so does one with relaxed_again_from, which then relaxes the crystal by its own method. Runs on elements and free atoms, which many crystals share, are mostly left out too. Machines differ, so like runs' times can differ severalfold. K-points are counted before symmetry."], "measured": [{"quantity": "enthalpy of formation", "value": -0.267, "conditions": "at 298 K, by metal solution calorimetry, taken here to be of the form with space group Fm-3m", "source": "quoted by Kolel-Veetil and Keller, Materials, 2010"}, {"quantity": "cohesive energy", "value": 4.66, "conditions": "as an enthalpy, which we made from the first enthalpy of formation above and the elements' measured enthalpies of atomisation at 298 K", "source": "for the elements, McBride et al., NASA Glenn Coefficients for Calculating Thermodynamic Properties of Individual Species, 2002; Cox et al., CODATA Key Values for Thermodynamics, 1989", "remark": "Vibrations, and the free atoms' spin–orbit coupling, usually put such a value below the cohesive energy that is calculated without them, most of all with light or with heavy elements."}], "calculated": {"the local density approximation": [{"method": "LDA", "program": "our DFT code", "notes": ["Its PAW files were made for PBE, and in tests two programs' LDA formation energies typically differed by 0.01 eV per atom, and by 0.02 in oxides."], "values": {"formation energy": -0.3}, "minus_measured": {"formation energy": -0.033}, "volume_above_measured_percent": -10.3, "magnetic_order": "ferromagnetic", "vCPU_hours": 0.44, "longest_run": "Our DFT code, LDA single point (8 atoms, 512 k-points, spin-polarised, light settings): 43 s on 4 vCPUs (Intel Xeon)"}], "GGAs": [{"method": "AM05", "program": "VASP 6.6.1", "values": {"formation energy": -0.382}, "minus_measured": {"formation energy": -0.115}, "volume_above_measured_percent": -7.2, "magnetic_order": "ferromagnetic", "notes_on_the_results": {"notes": ["Its formation energy is from hcp Fe (space group P6_3/mmc, antiferromagnetic in AM05, unlike the real metal; AM05 puts this form 46 meV per atom lower than bcc Fe) and Si (space group Fd-3m)."]}}, {"method": "BLYP", "program": "our DFT code", "values": {"formation energy": -0.145}, "minus_measured": {"formation energy": 0.122}, "volume_above_measured_percent": 1.0, "magnetic_order": "ferromagnetic", "vCPU_hours": 0.76, "longest_run": "Our DFT code, BLYP relaxation (16 atoms, 210 k-points, spin-polarised, 7 steps): 70 s on 16 vCPUs (Intel Xeon)"}, {"method": "PBE", "program": "our DFT code", "values": {"formation energy": -0.316}, "minus_measured": {"formation energy": -0.049}, "volume_above_measured_percent": -3.2, "magnetic_order": "ferromagnetic", "vCPU_hours": 0.32, "longest_run": "Our DFT code, PBE single point (8 atoms, 512 k-points, spin-polarised, light settings): 50 s on 4 vCPUs (Intel Xeon)"}, {"method": "PBEsol", "program": "our DFT code", "values": {"formation energy": -0.359}, "minus_measured": {"formation energy": -0.092}, "volume_above_measured_percent": -6.9, "magnetic_order": "ferromagnetic", "vCPU_hours": 0.49, "longest_run": "Our DFT code, PBEsol relaxation (4 atoms, 17×17×17 k-mesh, spin-polarised, 5 steps): 56 s on 4 vCPUs (Intel Xeon)", "notes_on_the_results": {"notes": ["Its formation energy is from hcp Fe (space group P6_3/mmc, antiferromagnetic in PBEsol, unlike the real metal; PBEsol puts this form 37 meV per atom lower than bcc Fe) and Si (space group Fd-3m)."]}}, {"method": "revPBE", "program": "our DFT code", "values": {"formation energy": -0.291}, "minus_measured": {"formation energy": -0.024}, "volume_above_measured_percent": -1.4, "magnetic_order": "ferromagnetic", "vCPU_hours": 0.68, "longest_run": "Our DFT code, revPBE relaxation (4 atoms, 17×17×17 k-mesh, spin-polarised, 4 steps): 51 s on 4 vCPUs (Intel Xeon)"}, {"method": "RPBE", "program": "our DFT code", "values": {"formation energy": -0.281}, "minus_measured": {"formation energy": -0.014}, "volume_above_measured_percent": -0.8, "magnetic_order": "ferromagnetic", "vCPU_hours": 0.61, "longest_run": "Our DFT code, RPBE relaxation (16 atoms, 210 k-points, spin-polarised, 7 steps): 47 s on 16 vCPUs (AMD EPYC)"}], "GGAs with dispersion forces": [{"method": "BEEF-vdW", "program": "VASP 6.6.1", "values": {"formation energy": -0.282}, "minus_measured": {"formation energy": -0.015}, "volume_above_measured_percent": -2.1, "magnetic_order": "ferromagnetic"}, {"method": "optB88-vdW", "program": "VASP 6.6.1", "values": {"formation energy": -0.256}, "minus_measured": {"formation energy": 0.011}, "volume_above_measured_percent": -3.4, "magnetic_order": "ferromagnetic"}, {"method": "PBE+D3", "program": "our DFT code", "values": {"formation energy": -0.387}, "minus_measured": {"formation energy": -0.12}, "volume_above_measured_percent": -6.0, "magnetic_order": "ferromagnetic", "vCPU_hours": 0.4, "longest_run": "Our DFT code, PBE+D3 single point (4 atoms, 9×9×9 k-mesh, spin-polarised, light settings): 43 s on 4 vCPUs (Intel Xeon)"}, {"method": "rev-vdW-DF2", "program": "VASP 6.6.1", "values": {"formation energy": -0.315}, "minus_measured": {"formation energy": -0.048}, "volume_above_measured_percent": -4.8, "magnetic_order": "ferromagnetic"}, {"method": "revPBE+D3", "program": "our DFT code", "values": {"formation energy": -0.43}, "minus_measured": {"formation energy": -0.163}, "volume_above_measured_percent": -6.9, "magnetic_order": "ferromagnetic", "vCPU_hours": 0.39, "longest_run": "Our DFT code, revPBE+D3 single point (8 atoms, 512 k-points, spin-polarised, light settings): 31 s on 4 vCPUs (AMD EPYC)"}, {"method": "rVV10", "program": "VASP 6.6.1", "values": {"formation energy": -0.263}, "minus_measured": {"formation energy": 0.004}, "volume_above_measured_percent": -2.4, "magnetic_order": "ferromagnetic"}, {"method": "vdW-DF-cx", "program": "VASP 6.6.1", "values": {"formation energy": -0.351}, "minus_measured": {"formation energy": -0.084}, "volume_above_measured_percent": -6.0, "magnetic_order": "ferromagnetic"}, {"method": "vdW-DF2", "program": "VASP 6.6.1", "values": {"formation energy": -0.11}, "minus_measured": {"formation energy": 0.157}, "volume_above_measured_percent": 2.6, "magnetic_order": "ferromagnetic"}, {"method": "vdW-DF3-opt2", "program": "VASP 6.6.1", "values": {"formation energy": -0.322}, "minus_measured": {"formation energy": -0.055}, "volume_above_measured_percent": -5.1, "magnetic_order": "ferromagnetic"}], "meta-GGAs": [{"method": "LAK", "program": "VASP 6.6.1", "values": {"formation energy": -0.034}, "minus_measured": {"formation energy": 0.233}, "volume_above_measured_percent": 5.3, "magnetic_order": "ferromagnetic"}, {"method": "MS2", "program": "VASP 6.6.1", "notes": ["In our tests on magnetic metals, MS2's runs in VASP on one structure settled in states up to 0.17 eV per atom apart."], "values": {"formation energy": -0.258}, "minus_measured": {"formation energy": 0.009}, "volume_above_measured_percent": -6.0, "magnetic_order": "antiferromagnetic, undecided"}, {"method": "OFR2", "program": "VASP 6.6.1", "notes": ["In our tests this functional took one or more elements, which it isn't run on, to energies that seem too low by over 0.1 eV per atom. A compound could do the same."], "values": {"formation energy": -0.289}, "minus_measured": {"formation energy": -0.022}, "volume_above_measured_percent": -6.3, "magnetic_order": "ferromagnetic"}, {"method": "revTPSS", "program": "VASP 6.6.1", "notes": ["In our tests this functional took one or more elements, which it isn't run on, to energies that seem too low by over 0.1 eV per atom. A compound could do the same."], "values": {"formation energy": -0.389}, "minus_measured": {"formation energy": -0.122}, "volume_above_measured_percent": -6.9, "magnetic_order": "ferromagnetic, undecided"}, {"method": "r²SCAN", "program": "our DFT code", "values": {"formation energy": -0.202, "cohesive energy": 4.87}, "minus_measured": {"formation energy": 0.065, "cohesive energy": 0.21}, "volume_above_measured_percent": -2.1, "magnetic_order": "ferromagnetic", "vCPU_hours": 2.5, "longest_run": "Our DFT code, r²SCAN relaxation (16 atoms, 210 k-points, spin-polarised, 7 steps): 2.5 min on 16 vCPUs (Intel Xeon)"}, {"method": "r²SCAN", "program": "VASP 6.6.1", "values": {"formation energy": -0.202, "cohesive energy": 4.87}, "minus_measured": {"formation energy": 0.065, "cohesive energy": 0.21}, "volume_above_measured_percent": -2.4, "magnetic_order": "ferromagnetic"}, {"method": "r²SCAN+D3", "program": "our DFT code", "values": {"formation energy": -0.237}, "minus_measured": {"formation energy": 0.03}, "volume_above_measured_percent": -3.6, "magnetic_order": "ferromagnetic", "vCPU_hours": 1.8, "longest_run": "Our DFT code, r²SCAN+D3 relaxation (16 atoms, 210 k-points, spin-polarised, 10 steps): 2.4 min on 16 vCPUs (AMD EPYC)"}, {"method": "r²SCAN+D4", "program": "our DFT code", "values": {"formation energy": -0.228}, "minus_measured": {"formation energy": 0.039}, "volume_above_measured_percent": -3.1, "magnetic_order": "ferromagnetic", "vCPU_hours": 1.7, "longest_run": "Our DFT code, r²SCAN+D4 single point (8 atoms, 512 k-points, spin-polarised, light settings): 2.5 min on 4 vCPUs (AMD EPYC)"}, {"method": "r²SCAN+rVV10", "program": "our DFT code", "values": {"formation energy": -0.219, "cohesive energy": 5.12}, "minus_measured": {"formation energy": 0.048, "cohesive energy": 0.46}, "volume_above_measured_percent": -3.0, "magnetic_order": "ferromagnetic", "vCPU_hours": 2.2, "longest_run": "Our DFT code, r²SCAN+rVV10 relaxation (16 atoms, 210 k-points, spin-polarised, 8 steps): 2.6 min on 16 vCPUs (Intel Xeon)"}], "hybrid functionals": [{"method": "B3LYP", "program": "our DFT code", "values": {"formation energy": -0.025}, "minus_measured": {"formation energy": 0.242}, "volume_above_measured_percent": 9.9, "magnetic_order": "ferrimagnetic", "vCPU_hours": 13, "longest_run": "Our DFT code, B3LYP relaxation (8 atoms, 256 k-points, spin-polarised, 7 steps): 16 min on 16 vCPUs (AMD EPYC)"}, {"method": "HSE06", "program": "our DFT code", "values": {"formation energy": -0.123}, "minus_measured": {"formation energy": 0.144}, "volume_above_measured_percent": 8.1, "magnetic_order": "antiferromagnetic", "vCPU_hours": 8.5, "longest_run": "Our DFT code, HSE06 relaxation (8 atoms, 256 k-points, spin-polarised, 6 steps): 9.3 min on 16 vCPUs (AMD EPYC)"}, {"method": "HSE06+D3", "program": "our DFT code", "values": {"formation energy": -0.182}, "minus_measured": {"formation energy": 0.085}, "volume_above_measured_percent": 2.4, "magnetic_order": "antiferromagnetic, undecided", "vCPU_hours": 6.3, "longest_run": "Our DFT code, HSE06+D3 relaxation (8 atoms, 256 k-points, spin-polarised, 5 steps): 5.8 min on 16 vCPUs (AMD EPYC)"}, {"method": "HSEsol", "program": "our DFT code", "values": {"formation energy": -0.147}, "minus_measured": {"formation energy": 0.12}, "volume_above_measured_percent": 0.9, "magnetic_order": "ferromagnetic, undecided", "vCPU_hours": 5.8, "longest_run": "Our DFT code, HSEsol relaxation (8 atoms, 256 k-points, spin-polarised, 5 steps): 14 min on 16 vCPUs (AMD EPYC)"}, {"method": "PBE0", "program": "our DFT code", "values": {"formation energy": -0.134}, "minus_measured": {"formation energy": 0.133}, "volume_above_measured_percent": 7.3, "magnetic_order": "ferrimagnetic", "vCPU_hours": 13, "longest_run": "Our DFT code, PBE0 relaxation (8 atoms, 256 k-points, spin-polarised, 6 steps): 21 min on 16 vCPUs (AMD EPYC)"}, {"method": "r²SCAN0", "program": "our DFT code", "values": {"formation energy": -0.124}, "minus_measured": {"formation energy": 0.143}, "volume_above_measured_percent": 9.2, "magnetic_order": "antiferromagnetic", "vCPU_hours": 16, "longest_run": "Our DFT code, r²SCAN0 relaxation (8 atoms, 256 k-points, spin-polarised, 8 steps): 22 min on 16 vCPUs (Intel Xeon)"}, {"method": "r²SCANh", "program": "our DFT code", "values": {"formation energy": -0.112}, "minus_measured": {"formation energy": 0.155}, "volume_above_measured_percent": -0.6, "magnetic_order": "ferromagnetic", "vCPU_hours": 5.2, "longest_run": "Our DFT code, r²SCANh relaxation (8 atoms, 256 k-points, spin-polarised, 5 steps): 8.9 min on 16 vCPUs (AMD EPYC)"}]}, "without_a_value": [{"methods": ["optB86b-vdW in VASP"], "why": "It ran, and gave no value of this that we count. Its report says: Elemental Fe couldn't be calculated in optB86b-vdW, so there is no formation energy."}, {"methods": ["PBE+U in our DFT code"], "why": "Our set-up doesn't run it: PBE+U's Hubbard U and elements' energies were fitted to oxides, and don't hold in an alloy."}, {"methods": ["SCAN in VASP"], "why": "Our set-up doesn't run it."}], "notes_on_the_results": {"notes_on_several_methods": [{"methods": ["B3LYP", "HSE06", "HSE06+D3", "PBE0", "r²SCAN0"], "note": "Its relaxed structure has space group R-3m."}]}}